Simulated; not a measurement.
{"formula": "LaP", "space_group": "Fm-3m", "property": "cell", "units": {"volume": "Å³ per atom", "a": "Å"}, "notes": ["The measured volume is a single paper's, mostly at room temperature, and other papers' can differ from it by 1 or 2%.", "A calculated cell leaves out zero-point and thermal expansion, unless its method names them.", "The starting structure is a measured one from the Crystallography Open Database, with 2 atoms in the primitive cell.", "A method without structure_from relaxed the crystal itself. Its time sums all of its runs on this crystal, with any search of magnetic orders. A method with structure_from starts from that ground state, whose runs its time leaves out, and so does one with relaxed_again_from, which then relaxes the crystal by its own method. Runs on elements and free atoms, which many crystals share, are mostly left out too. Machines differ, so like runs' times can differ severalfold. K-points are counted before symmetry."], "measured": [{"quantity": "volume", "value": 27.34, "conditions": "at an unlisted temperature", "source": "Meng and Ren, Journal of Solid State Chemistry 95, 346, 1991; COD 1538844"}, {"quantity": "a", "value": 6.025, "conditions": "at an unlisted temperature", "source": "Meng and Ren, Journal of Solid State Chemistry 95, 346, 1991; COD 1538844"}], "calculated": {"the local density approximation": [{"method": "LDA", "program": "our DFT code", "values": {"volume": 26.18, "a": 5.939}, "minus_measured": {"volume": -1.16, "a": -0.086}, "volume_above_measured_percent": -4.2, "vCPU_hours": 0.021, "longest_run": "Our DFT code, LDA relaxation (2 atoms, 16×16×16 k-mesh, 4 steps): 5 s on 4 vCPUs (AMD EPYC)"}], "GGAs": [{"method": "AM05", "program": "VASP 6.6.1", "values": {"volume": 26.76, "a": 5.982}, "minus_measured": {"volume": -0.58, "a": -0.043}, "volume_above_measured_percent": -2.1}, {"method": "BLYP", "program": "our DFT code", "values": {"volume": 29.17, "a": 6.156}, "minus_measured": {"volume": 1.83, "a": 0.131}, "volume_above_measured_percent": 6.7, "vCPU_hours": 0.016, "longest_run": "Our DFT code, BLYP relaxation (2 atoms, 12×12×12 k-mesh, 4 steps): 4 s on 4 vCPUs (AMD EPYC)"}, {"method": "PBE", "program": "VASP 6.6.1", "values": {"volume": 27.71, "a": 6.052}, "minus_measured": {"volume": 0.37, "a": 0.027}, "volume_above_measured_percent": 1.4}, {"method": "PBE", "program": "our DFT code", "values": {"volume": 27.72, "a": 6.053}, "minus_measured": {"volume": 0.38, "a": 0.028}, "volume_above_measured_percent": 1.4, "vCPU_hours": 0.022, "longest_run": "Our DFT code, PBE relaxation (2 atoms, 16×16×16 k-mesh, 4 steps): 6 s on 4 vCPUs (AMD EPYC)"}, {"method": "PBEsol", "program": "our DFT code", "values": {"volume": 26.71, "a": 5.978}, "minus_measured": {"volume": -0.63, "a": -0.047}, "volume_above_measured_percent": -2.3, "vCPU_hours": 0.024, "longest_run": "Our DFT code, PBEsol relaxation (2 atoms, 16×16×16 k-mesh, 4 steps): 5 s on 4 vCPUs (AMD EPYC)"}, {"method": "PBEsol", "program": "VASP 6.6.1", "values": {"volume": 26.7, "a": 5.978}, "minus_measured": {"volume": -0.64, "a": -0.047}, "volume_above_measured_percent": -2.3}, {"method": "revPBE", "program": "our DFT code", "values": {"volume": 28.2, "a": 6.088}, "minus_measured": {"volume": 0.86, "a": 0.063}, "volume_above_measured_percent": 3.1, "vCPU_hours": 0.023, "longest_run": "Our DFT code, revPBE relaxation (2 atoms, 16×16×16 k-mesh, 4 steps): 6 s on 4 vCPUs (AMD EPYC)"}, {"method": "RPBE", "program": "our DFT code", "values": {"volume": 28.39, "a": 6.101}, "minus_measured": {"volume": 1.05, "a": 0.076}, "volume_above_measured_percent": 3.8, "vCPU_hours": 0.024, "longest_run": "Our DFT code, RPBE relaxation (2 atoms, 16×16×16 k-mesh, 4 steps): 6 s on 4 vCPUs (AMD EPYC)"}], "GGAs with dispersion forces": [{"method": "BEEF-vdW", "program": "VASP 6.6.1", "values": {"volume": 27.93, "a": 6.068}, "minus_measured": {"volume": 0.59, "a": 0.043}, "volume_above_measured_percent": 2.2}, {"method": "optB86b-vdW", "program": "VASP 6.6.1", "values": {"volume": 27.24, "a": 6.018}, "minus_measured": {"volume": -0.1, "a": -0.007}, "volume_above_measured_percent": -0.4}, {"method": "optB88-vdW", "program": "VASP 6.6.1", "values": {"volume": 27.68, "a": 6.05}, "minus_measured": {"volume": 0.34, "a": 0.025}, "volume_above_measured_percent": 1.2}, {"method": "PBE+D3", "program": "our DFT code", "values": {"volume": 26.82, "a": 5.987}, "minus_measured": {"volume": -0.52, "a": -0.038}, "volume_above_measured_percent": -1.9, "vCPU_hours": 0.023, "longest_run": "Our DFT code, PBE+D3 relaxation (2 atoms, 12×12×12 k-mesh, 5 steps): 4 s on 4 vCPUs (AMD EPYC)"}, {"method": "rev-vdW-DF2", "program": "VASP 6.6.1", "values": {"volume": 27.29, "a": 6.021}, "minus_measured": {"volume": -0.05, "a": -0.004}, "volume_above_measured_percent": -0.2}, {"method": "revPBE+D3", "program": "our DFT code", "values": {"volume": 26.5, "a": 5.963}, "minus_measured": {"volume": -0.84, "a": -0.062}, "volume_above_measured_percent": -3.1, "vCPU_hours": 0.026, "longest_run": "Our DFT code, revPBE+D3 relaxation (2 atoms, 12×12×12 k-mesh, 5 steps): 5 s on 4 vCPUs (AMD EPYC)"}, {"method": "rVV10", "program": "VASP 6.6.1", "values": {"volume": 28.22, "a": 6.089}, "minus_measured": {"volume": 0.88, "a": 0.064}, "volume_above_measured_percent": 3.2}, {"method": "vdW-DF-cx", "program": "VASP 6.6.1", "values": {"volume": 26.91, "a": 5.993}, "minus_measured": {"volume": -0.43, "a": -0.032}, "volume_above_measured_percent": -1.6}, {"method": "vdW-DF2", "program": "VASP 6.6.1", "values": {"volume": 29.69, "a": 6.193}, "minus_measured": {"volume": 2.35, "a": 0.168}, "volume_above_measured_percent": 8.6}, {"method": "vdW-DF3-opt2", "program": "VASP 6.6.1", "values": {"volume": 27.17, "a": 6.013}, "minus_measured": {"volume": -0.17, "a": -0.012}, "volume_above_measured_percent": -0.6}], "meta-GGAs": [{"method": "LAK", "program": "VASP 6.6.1", "values": {"volume": 28.85, "a": 6.134}, "minus_measured": {"volume": 1.51, "a": 0.109}, "volume_above_measured_percent": 5.5}, {"method": "MS2", "program": "VASP 6.6.1", "values": {"volume": 27.46, "a": 6.034}, "minus_measured": {"volume": 0.12, "a": 0.009}, "volume_above_measured_percent": 0.4}, {"method": "revTPSS", "program": "VASP 6.6.1", "values": {"volume": 27.48, "a": 6.035}, "minus_measured": {"volume": 0.14, "a": 0.01}, "volume_above_measured_percent": 0.5}, {"method": "r²SCAN", "program": "our DFT code", "values": {"volume": 27.98, "a": 6.071}, "minus_measured": {"volume": 0.64, "a": 0.046}, "volume_above_measured_percent": 2.3, "vCPU_hours": 0.036, "longest_run": "Our DFT code, r²SCAN relaxation (2 atoms, 12×12×12 k-mesh, 5 steps): 18 s on 4 vCPUs (Intel Xeon)"}, {"method": "r²SCAN", "program": "VASP 6.6.1", "values": {"volume": 27.99, "a": 6.072}, "minus_measured": {"volume": 0.65, "a": 0.047}, "volume_above_measured_percent": 2.4}, {"method": "r²SCAN", "program": "ABINIT 10.8.3", "values": {"volume": 28.03, "a": 6.075}, "minus_measured": {"volume": 0.69, "a": 0.05}, "volume_above_measured_percent": 2.5}, {"method": "r²SCAN+D3", "program": "our DFT code", "values": {"volume": 27.57, "a": 6.042}, "minus_measured": {"volume": 0.23, "a": 0.017}, "volume_above_measured_percent": 0.8, "vCPU_hours": 0.033, "longest_run": "Our DFT code, r²SCAN+D3 relaxation (2 atoms, 16×16×16 k-mesh, 4 steps): 9 s on 4 vCPUs (AMD EPYC)"}, {"method": "r²SCAN+D4", "program": "our DFT code", "values": {"volume": 27.74, "a": 6.054}, "minus_measured": {"volume": 0.4, "a": 0.029}, "volume_above_measured_percent": 1.5, "vCPU_hours": 0.032, "longest_run": "Our DFT code, r²SCAN+D4 relaxation (2 atoms, 16×16×16 k-mesh, 4 steps): 9 s on 4 vCPUs (AMD EPYC)"}, {"method": "r²SCAN+rVV10", "program": "our DFT code", "values": {"volume": 27.68, "a": 6.05}, "minus_measured": {"volume": 0.34, "a": 0.025}, "volume_above_measured_percent": 1.3, "vCPU_hours": 0.081, "longest_run": "Our DFT code, r²SCAN+rVV10 relaxation (2 atoms, 16×16×16 k-mesh, 4 steps): 27 s on 4 vCPUs (Intel Xeon)"}, {"method": "SCAN", "program": "VASP 6.6.1", "values": {"volume": 27.89, "a": 6.065}, "minus_measured": {"volume": 0.55, "a": 0.04}, "volume_above_measured_percent": 2.0}], "hybrid functionals": [{"method": "B3LYP", "program": "our DFT code", "values": {"volume": 28.83, "a": 6.133}, "minus_measured": {"volume": 1.49, "a": 0.108}, "volume_above_measured_percent": 5.5, "vCPU_hours": 0.33, "longest_run": "Our DFT code, B3LYP relaxation (2 atoms, 5×5×5 k-mesh, 5 steps): 61 s on 16 vCPUs (Intel Xeon)"}, {"method": "HSE06", "program": "our DFT code", "values": {"volume": 27.74, "a": 6.054}, "minus_measured": {"volume": 0.4, "a": 0.029}, "volume_above_measured_percent": 1.5, "vCPU_hours": 0.36, "longest_run": "Our DFT code, HSE06 relaxation (2 atoms, 5×5×5 k-mesh, 4 steps): 26 s on 16 vCPUs (Intel Xeon)"}, {"method": "HSE06+D3", "program": "our DFT code", "values": {"volume": 26.42, "a": 5.957}, "minus_measured": {"volume": -0.92, "a": -0.068}, "volume_above_measured_percent": -3.4, "vCPU_hours": 0.65, "longest_run": "Our DFT code, HSE06+D3 relaxation (2 atoms, 9×9×9 k-mesh, 5 steps): 2.2 min on 16 vCPUs (Intel Xeon)"}, {"method": "HSEsol", "program": "our DFT code", "values": {"volume": 27.14, "a": 6.01}, "minus_measured": {"volume": -0.2, "a": -0.015}, "volume_above_measured_percent": -0.7, "vCPU_hours": 0.33, "longest_run": "Our DFT code, HSEsol relaxation (2 atoms, 5×5×5 k-mesh, 4 steps): 35 s on 16 vCPUs (AMD EPYC)"}, {"method": "PBE0", "program": "our DFT code", "values": {"volume": 27.75, "a": 6.055}, "minus_measured": {"volume": 0.41, "a": 0.03}, "volume_above_measured_percent": 1.5, "vCPU_hours": 0.21, "longest_run": "Our DFT code, r²SCAN relaxation (2 atoms, 12×12×12 k-mesh, 5 steps): 18 s on 4 vCPUs (Intel Xeon)"}, {"method": "r²SCAN0", "program": "our DFT code", "values": {"volume": 27.98, "a": 6.071}, "minus_measured": {"volume": 0.64, "a": 0.046}, "volume_above_measured_percent": 2.3, "vCPU_hours": 0.13, "longest_run": "Our DFT code, r²SCAN relaxation (2 atoms, 12×12×12 k-mesh, 5 steps): 18 s on 4 vCPUs (Intel Xeon)"}, {"method": "r²SCANh", "program": "our DFT code", "values": {"volume": 28.02, "a": 6.074}, "minus_measured": {"volume": 0.68, "a": 0.049}, "volume_above_measured_percent": 2.5, "vCPU_hours": 0.62, "longest_run": "Our DFT code, r²SCANh single point with band energies (2 atoms, 7×7×7 k-mesh, bands at 4 k-points): 37 s on 16 vCPUs (AMD EPYC)"}]}, "without_a_value": [{"methods": ["HSE06 in VASP"], "why": "It gave no result. The electrons did not reach self-consistency."}, {"methods": ["r²SCAN-L in VASP"], "why": "Our set-up doesn't run it."}, {"methods": ["OFR2 in VASP"], "why": "Our set-up doesn't run it."}]}